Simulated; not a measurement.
{"formula": "KCuF3", "space_group": "I4/mcm", "property": "magnetic order and moments", "units": {"spin moment of Cu": "μB"}, "notes": ["A real order can be non-collinear, or repeat over a longer distance than any of the few arrangements that are calculated.", "An ordered moment that is measured by neutrons includes the orbital part, and in an antiferromagnet is lowered by zero-point fluctuations of the spins, while a calculated one is the spin within a sphere.", "An atom's calculated moment is the spin within a sphere whose radius is about 0.4 of its shortest bond. That isn't what is measured: in an ionic crystal it leaves out part of the ion's spin, a tenth in one test. So no difference from a measured moment is worked out.", "A calculated order is given here only by its sort, so an antiferromagnetic one may have another pattern than the measured one.", "The measured volume is a single paper's, mostly at room temperature, and other papers' can differ from it by 1 or 2%.", "A ground state's magnetic order is among collinear orders.", "A ground state's spin moment of Cu is of the spin within an atomic sphere.", "A hybrid's magnetic order is among a few collinear orders from r²SCAN's search.", "The starting structure is a measured one from the Crystallography Open Database, with 10 atoms in the primitive cell.", "The ground states with a U are in r²SCAN+U (U = 3 eV on Cu).", "Each ground state has the lowest of a few collinear magnetic orders, which needn't be the real crystal's.", "A method without structure_from relaxed the crystal itself. Its time sums all of its runs on this crystal, with any search of magnetic orders. A method with structure_from starts from that ground state, whose runs its time leaves out, and so does one with relaxed_again_from, which then relaxes the crystal by its own method. Runs on elements and free atoms, which many crystals share, are mostly left out too. Machines differ, so like runs' times can differ severalfold. K-points are counted before symmetry."], "measured": [{"quantity": "magnetic order", "value": "antiferromagnetic", "conditions": "in an A-type pattern, at low temperature", "source": "quoted by Deisenhofer et al., arXiv:0809.0666, 2008"}, {"quantity": "ordered moment of Cu", "value": 0.49, "source": "quoted by Nakano et al., arXiv:2305.07189, 2023"}], "calculated": {"the local density approximation": [{"method": "LDA", "program": "our DFT code", "values": {"magnetic order": "none", "spin moment of Cu": 0.0}, "volume_above_measured_percent": -10.7, "vCPU_hours": 0.32, "longest_run": "Our DFT code, LDA single point (20 atoms, 72 k-points, spin-polarised, light settings): 26 s on 4 vCPUs (Intel Xeon)", "notes_on_the_results": {"notes": ["Its relaxed structure has space group Pm-3m."]}}], "GGAs": [{"method": "AM05", "program": "VASP 6.6.1", "notes": ["The ground state's runs didn't search the filling of the open d or f shell, so a state of lower energy, perhaps with a gap, may have been missed."], "values": {"magnetic order": "antiferromagnetic", "spin moment of Cu": 0.53}, "volume_above_measured_percent": 0.2}, {"method": "BLYP", "program": "our DFT code", "values": {"magnetic order": "antiferromagnetic", "spin moment of Cu": 0.6}, "volume_above_measured_percent": 9.5, "vCPU_hours": 0.74, "longest_run": "Our DFT code, BLYP single point with band energies (20 atoms, 150 k-points, bands at 67 k-points, spin-polarised): 97 s on 16 vCPUs (AMD EPYC)"}, {"method": "PBE", "program": "our DFT code", "values": {"magnetic order": "antiferromagnetic", "spin moment of Cu": 0.6}, "volume_above_measured_percent": 5.5, "vCPU_hours": 0.71, "longest_run": "Our DFT code, PBE relaxation (10 atoms, 7×7×7 k-mesh, spin-polarised, 7 steps): 20 s on 16 vCPUs (AMD EPYC)"}, {"method": "PBEsol", "program": "our DFT code", "notes": ["The ground state's runs didn't search the filling of the open d or f shell, so a state of lower energy, perhaps with a gap, may have been missed."], "values": {"magnetic order": "antiferromagnetic", "spin moment of Cu": 0.56}, "volume_above_measured_percent": -3.1, "vCPU_hours": 1.9, "longest_run": "Our DFT code, PBEsol relaxation (10 atoms, 7×7×7 k-mesh, spin-polarised, 10 steps): 82 s on 16 vCPUs (AMD EPYC)"}, {"method": "revPBE", "program": "our DFT code", "values": {"magnetic order": "antiferromagnetic", "spin moment of Cu": 0.6}, "volume_above_measured_percent": 15.0, "vCPU_hours": 0.78, "longest_run": "Our DFT code, revPBE single point with band energies (20 atoms, 150 k-points, bands at 63 k-points, spin-polarised): 1.7 min on 16 vCPUs (Intel Xeon)"}, {"method": "RPBE", "program": "our DFT code", "values": {"magnetic order": "antiferromagnetic", "spin moment of Cu": 0.61}, "volume_above_measured_percent": 17.7, "vCPU_hours": 0.45, "longest_run": "Our DFT code, RPBE single point with band energies (20 atoms, 150 k-points, bands at 7 k-points, spin-polarised): 19 s on 4 vCPUs (AMD EPYC)"}], "GGAs with dispersion forces": [{"method": "BEEF-vdW", "program": "VASP 6.6.1", "values": {"magnetic order": "antiferromagnetic", "spin moment of Cu": 0.62}, "volume_above_measured_percent": 10.5}, {"method": "optB86b-vdW", "program": "VASP 6.6.1", "values": {"magnetic order": "antiferromagnetic", "spin moment of Cu": 0.58}, "volume_above_measured_percent": -1.0}, {"method": "optB88-vdW", "program": "VASP 6.6.1", "values": {"magnetic order": "antiferromagnetic", "spin moment of Cu": 0.59}, "volume_above_measured_percent": -0.3}, {"method": "PBE+D3", "program": "our DFT code", "qualified_as": {"magnetic order": "its energy against the other sort of order wasn't established"}, "values": {"magnetic order": "antiferromagnetic", "spin moment of Cu": 0.6}, "volume_above_measured_percent": 1.0, "vCPU_hours": 2.6, "longest_run": "Our DFT code, PBE+D3 relaxation (10 atoms, 7×7×7 k-mesh, spin-polarised, 8 steps): 2.0 min on 16 vCPUs (AMD EPYC)", "notes_on_the_results": {"notes": ["Parallel spins lie much closer to this order in the list than the final runs imply. So the final difference may be too large for a coupling of the spins, and isn't counted as one."]}}, {"method": "rev-vdW-DF2", "program": "VASP 6.6.1", "values": {"magnetic order": "antiferromagnetic", "spin moment of Cu": 0.58}, "volume_above_measured_percent": -0.3}, {"method": "revPBE+D3", "program": "our DFT code", "values": {"magnetic order": "antiferromagnetic", "spin moment of Cu": 0.61}, "volume_above_measured_percent": 4.3, "vCPU_hours": 1.5, "longest_run": "Our DFT code, revPBE+D3 single point (20 atoms, 64 k-points, spin-polarised, light settings): 1.9 min on 4 vCPUs (Intel Xeon)"}, {"method": "rVV10", "program": "VASP 6.6.1", "values": {"magnetic order": "antiferromagnetic", "spin moment of Cu": 0.61}, "volume_above_measured_percent": 0.9}, {"method": "vdW-DF-cx", "program": "VASP 6.6.1", "values": {"magnetic order": "none", "spin moment of Cu": 0.0}, "volume_above_measured_percent": -3.6, "notes_on_the_results": {"notes": ["Its relaxed structure has space group Pm-3m, to within 0.1 Å."]}}, {"method": "vdW-DF2", "program": "VASP 6.6.1", "values": {"magnetic order": "antiferromagnetic", "spin moment of Cu": 0.62}, "volume_above_measured_percent": 7.2}, {"method": "vdW-DF3-opt2", "program": "VASP 6.6.1", "values": {"magnetic order": "antiferromagnetic", "spin moment of Cu": 0.57}, "volume_above_measured_percent": -1.6}], "meta-GGAs": [{"method": "LAK", "program": "VASP 6.6.1", "values": {"magnetic order": "antiferromagnetic", "spin moment of Cu": 0.77}, "volume_above_measured_percent": -0.7}, {"method": "MS2", "program": "VASP 6.6.1", "values": {"magnetic order": "antiferromagnetic", "spin moment of Cu": 0.74}, "volume_above_measured_percent": 0.5}, {"method": "revTPSS", "program": "VASP 6.6.1", "values": {"magnetic order": "antiferromagnetic", "spin moment of Cu": 0.66}, "volume_above_measured_percent": 0.6}, {"method": "r²SCAN", "program": "our DFT code", "values": {"magnetic order": "antiferromagnetic", "spin moment of Cu": 0.73}, "volume_above_measured_percent": -1.6, "vCPU_hours": 0.46, "longest_run": "Our DFT code, r²SCAN single point (10 atoms, 8×8×8 k-mesh, spin-polarised): 17 s on 4 vCPUs (Intel Xeon)"}, {"method": "r²SCAN+D3", "program": "our DFT code", "values": {"magnetic order": "antiferromagnetic", "spin moment of Cu": 0.73}, "volume_above_measured_percent": -3.1, "vCPU_hours": 0.78, "longest_run": "Our DFT code, r²SCAN+D3 single point with band energies (20 atoms, 150 k-points, bands at 45 k-points, spin-polarised): 73 s on 16 vCPUs (AMD EPYC)"}, {"method": "r²SCAN+D4", "program": "our DFT code", "values": {"magnetic order": "antiferromagnetic", "spin moment of Cu": 0.73}, "volume_above_measured_percent": -2.4, "vCPU_hours": 0.47, "longest_run": "Our DFT code, r²SCAN+D4 relaxation (10 atoms, 7×7×7 k-mesh, spin-polarised, 7 steps): 28 s on 16 vCPUs (AMD EPYC)"}, {"method": "r²SCAN+rVV10", "program": "our DFT code", "values": {"magnetic order": "antiferromagnetic", "spin moment of Cu": 0.73}, "volume_above_measured_percent": -3.5, "vCPU_hours": 0.48, "longest_run": "Our DFT code, r²SCAN+rVV10 single point with band energies (20 atoms, 150 k-points, bands at 45 k-points, spin-polarised): 17 s on 16 vCPUs (Intel Xeon)"}, {"method": "r²SCAN-L", "program": "VASP 6.6.1", "values": {"magnetic order": "antiferromagnetic", "spin moment of Cu": 0.68}, "volume_above_measured_percent": -1.0}, {"method": "SCAN", "program": "VASP 6.6.1", "values": {"magnetic order": "antiferromagnetic", "spin moment of Cu": 0.75}, "volume_above_measured_percent": -2.8}], "functionals with a Hubbard U": [{"method": "r²SCAN+U", "program": "our DFT code", "values": {"magnetic order": "antiferromagnetic", "spin moment of Cu": 0.79}, "volume_above_measured_percent": -1.2, "vCPU_hours": 0.31, "longest_run": "Our DFT code, r²SCAN+U single point with band energies (20 atoms, 150 k-points, bands at 44 k-points, spin-polarised): 14 s on 16 vCPUs (AMD EPYC)"}], "hybrid functionals": [{"method": "B3LYP", "program": "our DFT code", "values": {"magnetic order": "antiferromagnetic", "spin moment of Cu": 0.79}, "volume_above_measured_percent": 5.3, "vCPU_hours": 2.7, "longest_run": "Our DFT code, B3LYP single point (20 atoms, 32 k-points, spin-polarised): 2.2 min on 16 vCPUs (Intel Xeon)"}, {"method": "HSE06", "program": "our DFT code", "values": {"magnetic order": "antiferromagnetic", "spin moment of Cu": 0.81}, "volume_above_measured_percent": 2.7, "vCPU_hours": 2.9, "longest_run": "Our DFT code, HSE06 single point (20 atoms, 32 k-points, spin-polarised): 3.2 min on 16 vCPUs (Intel Xeon)"}, {"method": "HSE06+D3", "program": "our DFT code", "values": {"magnetic order": "antiferromagnetic", "spin moment of Cu": 0.81}, "volume_above_measured_percent": -1.5, "vCPU_hours": 3.1, "longest_run": "Our DFT code, HSE06+D3 single point (20 atoms, 32 k-points, spin-polarised): 3.1 min on 16 vCPUs (AMD EPYC)"}, {"method": "HSEsol", "program": "our DFT code", "values": {"magnetic order": "antiferromagnetic", "spin moment of Cu": 0.8}, "volume_above_measured_percent": -2.5, "vCPU_hours": 5.2, "longest_run": "Our DFT code, HSEsol relaxation (20 atoms, 32 k-points, spin-polarised, 6 steps): 6.0 min on 16 vCPUs (AMD EPYC)"}, {"method": "PBE0", "program": "our DFT code", "values": {"magnetic order": "antiferromagnetic", "spin moment of Cu": 0.81}, "volume_above_measured_percent": 2.4, "vCPU_hours": 3.5, "longest_run": "Our DFT code, PBE0 single point (20 atoms, 32 k-points, spin-polarised): 3.4 min on 16 vCPUs (Intel Xeon)"}, {"method": "r²SCAN0", "program": "our DFT code", "values": {"magnetic order": "antiferromagnetic", "spin moment of Cu": 0.84}, "volume_above_measured_percent": -2.6, "vCPU_hours": 2.6, "longest_run": "Our DFT code, r²SCAN0 single point (20 atoms, 32 k-points, spin-polarised): 3.0 min on 16 vCPUs (Intel Xeon)"}, {"method": "r²SCANh", "program": "our DFT code", "values": {"magnetic order": "antiferromagnetic", "spin moment of Cu": 0.79}, "volume_above_measured_percent": -1.6, "vCPU_hours": 2.3, "longest_run": "Our DFT code, r²SCANh single point (20 atoms, 32 k-points, spin-polarised): 1.9 min on 16 vCPUs (Intel Xeon)"}]}, "without_a_value": [{"methods": ["OFR2 in VASP"], "why": "Our set-up doesn't run it."}]}